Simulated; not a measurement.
{"formula": "P4O10", "space_group": "R3c", "property": "cell", "units": {"volume": "Å³ per atom", "a": "Å", "c": "Å"}, "notes": ["The measured volume is a single paper's, mostly at room temperature, and other papers' can differ from it by 1 or 2%.", "A calculated cell leaves out zero-point and thermal expansion, unless its method names them.", "The starting structure is a measured one from the Crystallography Open Database, with 28 atoms in the primitive cell.", "A method without structure_from relaxed the crystal itself. Its time sums all of its runs on this crystal, with any search of magnetic orders. A method with structure_from starts from that ground state, whose runs its time leaves out, and so does one with relaxed_again_from, which then relaxes the crystal by its own method. Runs on elements and free atoms, which many crystals share, are mostly left out too. Machines differ, so like runs' times can differ severalfold. K-points are counted before symmetry."], "notes_on_several_methods": [{"methods": ["MACE-MPA-0 (a learned potential that was trained on PBE), at its own relaxed structure and not DFT's", "PET-MAD (a learned potential that was trained on r²SCAN), at its own relaxed structure and not DFT's", "PET-OMat (a learned potential that was trained on PBE), at its own relaxed structure and not DFT's", "PET-OMATPES (a learned potential that was trained on r²SCAN), at its own relaxed structure and not DFT's"], "note": "If its parts are held together only weakly, the volume can be far off, since the energy then changes little with the gaps between them and no potential has dispersion."}], "caution": "Some of these results are doubtful; see the notes after them.", "measured": [{"quantity": "volume", "value": 14.59, "conditions": "at an unlisted temperature", "source": "Cruickshank, Acta Crystallographica 17, 677, 1964; COD 2310555"}, {"quantity": "a", "value": 10.229, "conditions": "at an unlisted temperature", "source": "Cruickshank, Acta Crystallographica 17, 677, 1964; COD 2310555"}, {"quantity": "c", "value": 13.526, "conditions": "at an unlisted temperature", "source": "Cruickshank, Acta Crystallographica 17, 677, 1964; COD 2310555"}], "calculated": {"learned potentials": [{"method": "MACE-MPA-0 (a learned potential that was trained on PBE), at its own relaxed structure and not DFT's", "program": "UPET 0.3.1; MACE 0.3.16; ASE 3.30", "calculation": "a look by learned potentials", "caution": "Some of these results are doubtful; see the notes after them.", "values": {"volume": 18.08}, "minus_measured": {"volume": 3.49}, "vCPU_hours": 0.77, "longest_run": "The learned potentials MACE-MPA-0, PET-MAD, PET-OMat and PET-OMATPES, relaxation in each (28 atoms): 2.3 min on 4 vCPUs (Intel Xeon)", "time_is_shared_with": ["PET-MAD", "PET-OMATPES", "PET-OMat"]}, {"method": "PET-MAD (a learned potential that was trained on r²SCAN), at its own relaxed structure and not DFT's", "program": "UPET 0.3.1; MACE 0.3.16; ASE 3.30", "calculation": "a look by learned potentials", "caution": "Some of these results are doubtful; see the notes after them.", "values": {"volume": 15.21}, "minus_measured": {"volume": 0.62}, "vCPU_hours": 0.77, "longest_run": "The learned potentials MACE-MPA-0, PET-MAD, PET-OMat and PET-OMATPES, relaxation in each (28 atoms): 2.3 min on 4 vCPUs (Intel Xeon)", "time_is_shared_with": ["PET-OMATPES", "PET-OMat", "MACE-MPA-0"]}, {"method": "PET-OMat (a learned potential that was trained on PBE), at its own relaxed structure and not DFT's", "program": "UPET 0.3.1; MACE 0.3.16; ASE 3.30", "calculation": "a look by learned potentials", "caution": "Some of these results are doubtful; see the notes after them.", "values": {"volume": 16.37}, "minus_measured": {"volume": 1.78}, "vCPU_hours": 0.77, "longest_run": "The learned potentials MACE-MPA-0, PET-MAD, PET-OMat and PET-OMATPES, relaxation in each (28 atoms): 2.3 min on 4 vCPUs (Intel Xeon)", "time_is_shared_with": ["PET-MAD", "PET-OMATPES", "MACE-MPA-0"]}, {"method": "PET-OMATPES (a learned potential that was trained on r²SCAN), at its own relaxed structure and not DFT's", "program": "UPET 0.3.1; MACE 0.3.16; ASE 3.30", "calculation": "a look by learned potentials", "caution": "Some of these results are doubtful; see the notes after them.", "values": {"volume": 14.46}, "minus_measured": {"volume": -0.13}, "vCPU_hours": 0.77, "longest_run": "The learned potentials MACE-MPA-0, PET-MAD, PET-OMat and PET-OMATPES, relaxation in each (28 atoms): 2.3 min on 4 vCPUs (Intel Xeon)", "time_is_shared_with": ["PET-MAD", "PET-OMat", "MACE-MPA-0"]}], "the local density approximation": [{"method": "LDA", "program": "our DFT code", "values": {"volume": 13.45, "a": 9.932, "c": 13.221}, "minus_measured": {"volume": -1.14, "a": -0.297, "c": -0.305}, "volume_above_measured_percent": -7.8, "vCPU_hours": 0.24, "longest_run": "Our DFT code, LDA relaxation (28 atoms, 3×3×3 k-mesh, 8 steps): 38 s on 4 vCPUs (Intel Xeon)"}], "GGAs": [{"method": "AM05", "program": "VASP 6.6.1", "caution": "Some of these results are doubtful; see the notes after them.", "values": {"volume": 20.19}, "minus_measured": {"volume": 5.6}, "volume_above_measured_percent": 38.4, "notes_on_the_results": {"notes": ["Its relaxed structure has space group I-43m, to within 0.1 Å."]}}, {"method": "BLYP", "program": "our DFT code", "caution": "Some of these results are doubtful; see the notes after them.", "values": {"volume": 20.78}, "minus_measured": {"volume": 6.19}, "volume_above_measured_percent": 42.4, "vCPU_hours": 0.27, "longest_run": "Our DFT code, BLYP relaxation (28 atoms, 3×3×3 k-mesh, 12 steps): 78 s on 4 vCPUs (Intel Xeon)"}, {"method": "PBE", "program": "VASP 6.6.1", "caution": "Some of these results are doubtful; see the notes after them.", "values": {"volume": 19.46}, "minus_measured": {"volume": 4.87}, "volume_above_measured_percent": 33.4}, {"method": "PBE", "program": "our DFT code", "caution": "Some of these results are doubtful; see the notes after them.", "values": {"volume": 19.42}, "minus_measured": {"volume": 4.83}, "volume_above_measured_percent": 33.1, "vCPU_hours": 0.32, "longest_run": "Our DFT code, PBE relaxation (28 atoms, 3×3×3 k-mesh, 14 steps): 96 s on 4 vCPUs (Intel Xeon)"}, {"method": "PBEsol", "program": "our DFT code", "caution": "Some of these results are doubtful; see the notes after them.", "values": {"volume": 18.11}, "minus_measured": {"volume": 3.52}, "volume_above_measured_percent": 24.1, "vCPU_hours": 0.3, "longest_run": "Our DFT code, PBEsol single point (28 atoms, 3×3×3 k-mesh, spin-polarised): 33 s on 4 vCPUs (Intel Xeon)"}, {"method": "PBEsol", "program": "VASP 6.6.1", "caution": "Some of these results are doubtful; see the notes after them.", "values": {"volume": 18.12}, "minus_measured": {"volume": 3.53}, "volume_above_measured_percent": 24.2}, {"method": "revPBE", "program": "our DFT code", "caution": "Some of these results are doubtful; see the notes after them.", "values": {"volume": 22.59}, "minus_measured": {"volume": 8.0}, "volume_above_measured_percent": 54.8, "vCPU_hours": 0.39, "longest_run": "Our DFT code, revPBE relaxation (28 atoms, 3×3×3 k-mesh, 15 steps): 44 s on 4 vCPUs (AMD EPYC)"}, {"method": "RPBE", "program": "our DFT code", "caution": "Some of these results are doubtful; see the notes after them.", "values": {"volume": 21.87}, "minus_measured": {"volume": 7.28}, "volume_above_measured_percent": 49.9, "vCPU_hours": 0.5, "longest_run": "Our DFT code, RPBE relaxation (28 atoms, 3×3×3 k-mesh, 16 steps): 2.0 min on 4 vCPUs (Intel Xeon)"}], "GGAs with dispersion forces": [{"method": "BEEF-vdW", "program": "VASP 6.6.1", "values": {"volume": 15.38, "a": 10.381, "c": 13.843}, "minus_measured": {"volume": 0.79, "a": 0.152, "c": 0.317}, "volume_above_measured_percent": 5.4}, {"method": "optB86b-vdW", "program": "VASP 6.6.1", "values": {"volume": 14.08, "a": 10.04, "c": 13.551}, "minus_measured": {"volume": -0.51, "a": -0.189, "c": 0.025}, "volume_above_measured_percent": -3.5}, {"method": "optB88-vdW", "program": "VASP 6.6.1", "values": {"volume": 13.98, "a": 10.009, "c": 13.536}, "minus_measured": {"volume": -0.61, "a": -0.22, "c": 0.01}, "volume_above_measured_percent": -4.2}, {"method": "PBE+D3", "program": "our DFT code", "values": {"volume": 14.53, "a": 10.172, "c": 13.624}, "minus_measured": {"volume": -0.06, "a": -0.057, "c": 0.098}, "volume_above_measured_percent": -0.4, "vCPU_hours": 0.24, "longest_run": "Our DFT code, PBE+D3 relaxation (28 atoms, 3×3×3 k-mesh, 8 steps): 43 s on 4 vCPUs (Intel Xeon)"}, {"method": "rev-vdW-DF2", "program": "VASP 6.6.1", "values": {"volume": 14.3, "a": 10.113, "c": 13.562}, "minus_measured": {"volume": -0.29, "a": -0.116, "c": 0.036}, "volume_above_measured_percent": -2.0}, {"method": "revPBE+D3", "program": "our DFT code", "values": {"volume": 14.24, "a": 10.053, "c": 13.663}, "minus_measured": {"volume": -0.35, "a": -0.176, "c": 0.137}, "volume_above_measured_percent": -2.4, "vCPU_hours": 0.26, "longest_run": "Our DFT code, revPBE+D3 relaxation (28 atoms, 3×3×3 k-mesh, 9 steps): 49 s on 4 vCPUs (Intel Xeon)"}, {"method": "rVV10", "program": "VASP 6.6.1", "values": {"volume": 13.96, "a": 10, "c": 13.539}, "minus_measured": {"volume": -0.63, "a": -0.229, "c": 0.013}, "volume_above_measured_percent": -4.3}, {"method": "vdW-DF-cx", "program": "VASP 6.6.1", "values": {"volume": 14.82, "a": 10.252, "c": 13.675}, "minus_measured": {"volume": 0.23, "a": 0.023, "c": 0.149}, "volume_above_measured_percent": 1.6}, {"method": "vdW-DF2", "program": "VASP 6.6.1", "values": {"volume": 14.71, "a": 10.2, "c": 13.712}, "minus_measured": {"volume": 0.12, "a": -0.029, "c": 0.186}, "volume_above_measured_percent": 0.8}, {"method": "vdW-DF3-opt2", "program": "VASP 6.6.1", "values": {"volume": 13.93, "a": 10.009, "c": 13.49}, "minus_measured": {"volume": -0.66, "a": -0.22, "c": -0.036}, "volume_above_measured_percent": -4.5}], "meta-GGAs": [{"method": "LAK", "program": "VASP 6.6.1", "values": {"volume": 13.62, "a": 9.941, "c": 13.363}, "minus_measured": {"volume": -0.97, "a": -0.288, "c": -0.163}, "volume_above_measured_percent": -6.7}, {"method": "MS2", "program": "VASP 6.6.1", "caution": "Some of these results are doubtful; see the notes after them.", "values": {"volume": 17.64}, "minus_measured": {"volume": 3.05}, "volume_above_measured_percent": 20.9}, {"method": "revTPSS", "program": "VASP 6.6.1", "caution": "Some of these results are doubtful; see the notes after them.", "values": {"volume": 19.46}, "minus_measured": {"volume": 4.87}, "volume_above_measured_percent": 33.3}, {"method": "r²SCAN", "program": "our DFT code", "values": {"volume": 17.31}, "minus_measured": {"volume": 2.72}, "volume_above_measured_percent": 18.6, "vCPU_hours": 0.6, "longest_run": "Our DFT code, r²SCAN relaxation (28 atoms, 3×3×3 k-mesh, 17 steps): 42 s on 16 vCPUs (AMD EPYC)"}, {"method": "r²SCAN", "program": "VASP 6.6.1", "values": {"volume": 15.74, "a": 10.61, "c": 13.567}, "minus_measured": {"volume": 1.15, "a": 0.381, "c": 0.041}, "volume_above_measured_percent": 7.9}, {"method": "r²SCAN", "program": "ABINIT 10.8.3", "values": {"volume": 15.92, "a": 10.673, "c": 13.555}, "minus_measured": {"volume": 1.33, "a": 0.444, "c": 0.029}, "volume_above_measured_percent": 9.1}, {"method": "r²SCAN+D3", "program": "our DFT code", "values": {"volume": 13.76, "a": 9.974, "c": 13.412}, "minus_measured": {"volume": -0.83, "a": -0.255, "c": -0.114}, "volume_above_measured_percent": -5.7, "vCPU_hours": 0.22, "longest_run": "Our DFT code, r²SCAN+D3 single point (28 atoms, 3×3×3 k-mesh, spin-polarised): 16 s on 4 vCPUs (AMD EPYC)"}, {"method": "r²SCAN+D4", "program": "our DFT code", "values": {"volume": 13.81, "a": 9.991, "c": 13.42}, "minus_measured": {"volume": -0.78, "a": -0.238, "c": -0.106}, "volume_above_measured_percent": -5.3, "vCPU_hours": 0.26, "longest_run": "Our DFT code, r²SCAN+D4 single point (28 atoms, 3×3×3 k-mesh, spin-polarised): 16 s on 4 vCPUs (AMD EPYC)"}, {"method": "r²SCAN+rVV10", "program": "our DFT code", "values": {"volume": 13.6, "a": 9.924, "c": 13.397}, "minus_measured": {"volume": -0.99, "a": -0.305, "c": -0.129}, "volume_above_measured_percent": -6.8, "vCPU_hours": 0.27, "longest_run": "Our DFT code, r²SCAN+rVV10 single point (28 atoms, 3×3×3 k-mesh, spin-polarised): 23 s on 4 vCPUs (Intel Xeon)"}, {"method": "SCAN", "program": "VASP 6.6.1", "values": {"volume": 15.22, "a": 10.417, "c": 13.607}, "minus_measured": {"volume": 0.63, "a": 0.188, "c": 0.081}, "volume_above_measured_percent": 4.3}], "hybrid functionals": [{"method": "B3LYP", "program": "our DFT code", "caution": "Some of these results are doubtful; see the notes after them.", "values": {"volume": 18.94}, "minus_measured": {"volume": 4.35}, "volume_above_measured_percent": 29.8, "vCPU_hours": 0.83, "longest_run": "Our DFT code, r²SCAN relaxation (28 atoms, 3×3×3 k-mesh, 17 steps): 42 s on 16 vCPUs (AMD EPYC)"}, {"method": "HSE06", "program": "our DFT code", "caution": "Some of these results are doubtful; see the notes after them.", "values": {"volume": 18.31}, "minus_measured": {"volume": 3.72}, "volume_above_measured_percent": 25.5, "vCPU_hours": 0.85, "longest_run": "Our DFT code, r²SCAN relaxation (28 atoms, 3×3×3 k-mesh, 17 steps): 42 s on 16 vCPUs (AMD EPYC)"}, {"method": "HSE06", "program": "VASP 6.6.1", "caution": "Some of these results are doubtful; see the notes after them.", "values": {"volume": 18.28}, "minus_measured": {"volume": 3.69}, "volume_above_measured_percent": 25.3}, {"method": "HSE06+D3", "program": "our DFT code", "values": {"volume": 13.87, "a": 10.018, "c": 13.4}, "minus_measured": {"volume": -0.72, "a": -0.211, "c": -0.126}, "volume_above_measured_percent": -5.0, "vCPU_hours": 1.8, "longest_run": "Our DFT code, HSE06+D3 relaxation (28 atoms, 3×3×3 k-mesh, 6 steps): 5.0 min on 16 vCPUs (Intel Xeon)"}, {"method": "HSEsol", "program": "our DFT code", "values": {"volume": 17.41}, "minus_measured": {"volume": 2.82}, "volume_above_measured_percent": 19.3, "vCPU_hours": 1.4, "longest_run": "Our DFT code, HSEsol relaxation (28 atoms, 2×2×2 k-mesh, 7 steps): 2.6 min on 16 vCPUs (AMD EPYC)"}, {"method": "PBE0", "program": "our DFT code", "caution": "Some of these results are doubtful; see the notes after them.", "values": {"volume": 18.28}, "minus_measured": {"volume": 3.69}, "volume_above_measured_percent": 25.3, "vCPU_hours": 0.89, "longest_run": "Our DFT code, r²SCAN relaxation (28 atoms, 3×3×3 k-mesh, 17 steps): 42 s on 16 vCPUs (AMD EPYC)", "notes_on_the_results": {"notes": ["Its relaxed structure has space group I-43m, to within 0.1 Å."]}}, {"method": "r²SCAN0", "program": "our DFT code", "values": {"volume": 16.96}, "minus_measured": {"volume": 2.37}, "volume_above_measured_percent": 16.3, "vCPU_hours": 0.91, "longest_run": "Our DFT code, r²SCAN relaxation (28 atoms, 3×3×3 k-mesh, 17 steps): 42 s on 16 vCPUs (AMD EPYC)"}, {"method": "r²SCANh", "program": "our DFT code", "values": {"volume": 17.25}, "minus_measured": {"volume": 2.66}, "volume_above_measured_percent": 18.2, "vCPU_hours": 0.98, "longest_run": "Our DFT code, r²SCANh relaxation (28 atoms, 2×2×2 k-mesh, 5 steps): 57 s on 16 vCPUs (AMD EPYC)"}]}, "without_a_value": [{"methods": ["r²SCAN-L in VASP"], "why": "Our set-up doesn't run it."}, {"methods": ["OFR2 in VASP"], "why": "Our set-up doesn't run it."}], "notes_on_the_results": {"notes_on_several_methods": [{"methods": ["MACE-MPA-0 (a learned potential that was trained on PBE), at its own relaxed structure and not DFT's", "PET-MAD (a learned potential that was trained on r²SCAN), at its own relaxed structure and not DFT's", "PET-OMat (a learned potential that was trained on PBE), at its own relaxed structure and not DFT's", "PET-OMATPES (a learned potential that was trained on r²SCAN), at its own relaxed structure and not DFT's"], "note": "The two that learned r²SCAN differ by 5% in volume, so the structure above is doubtful, and the other's may be the nearer to r²SCAN's own."}, {"methods": ["AM05", "BLYP", "PBE", "PBEsol", "revPBE", "RPBE", "MS2", "revTPSS", "B3LYP", "HSE06", "PBE0"], "note": "Its layers, chains or molecules are all but unbound in this functional, so its volume probably depends on where the relaxation stopped."}, {"methods": ["BLYP", "PBE in our DFT code", "PBEsol in our DFT code", "revPBE", "RPBE", "revTPSS", "r²SCAN in our DFT code", "B3LYP", "HSE06 in our DFT code", "HSEsol", "r²SCAN0", "r²SCANh"], "note": "Its relaxed structure has space group I-43m."}, {"methods": ["PBE in VASP 6.6.1", "PBEsol in VASP 6.6.1", "MS2", "HSE06 in VASP 6.6.1"], "note": "Its relaxation moved far from the starting structure, so its bonding may differ from the real crystal's."}]}}